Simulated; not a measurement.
{"formula": "Dy", "space_group": "P6_3/mmc", "property": "magnetic order and moments", "units": {"net spin moment": "μB per formula unit"}, "notes": ["A real order can be non-collinear, or repeat over a longer distance than any of the few arrangements that are calculated.", "A measured moment includes the orbital part, which a calculation without spin–orbit coupling leaves out.", "The measured volume is a single paper's, mostly at room temperature, and other papers' can differ from it by 1 or 2%.", "A ground state's magnetic order is among collinear orders.", "A ground state's net spin moment is of the spins alone.", "A hybrid's magnetic order is among a few collinear orders from r²SCAN's search.", "The starting structure is a measured one from the Crystallography Open Database, with 2 atoms in the primitive cell.", "Our PAW files hold the 4f electrons of Dy in the core, as those of a trivalent ion, so its 4f moments and levels are left out unless a method treats that shell by name.", "Each ground state has the lowest of a few collinear magnetic orders, which needn't be the real crystal's.", "A method without structure_from relaxed the crystal itself. Its time sums all of its runs on this crystal, with any search of magnetic orders. A method with structure_from starts from that ground state, whose runs its time leaves out, and so does one with relaxed_again_from, which then relaxes the crystal by its own method. Runs on elements and free atoms, which many crystals share, are mostly left out too. Machines differ, so like runs' times can differ severalfold. K-points are counted before symmetry."], "measured": [{"quantity": "magnetic order", "value": "ferromagnetic", "conditions": "at low temperature", "source": "quoted by Pokrant, arXiv:cond-mat/0101075, 2001", "remark": "The calculation holds the 4f electrons of Dy in the core, and so leaves out their moments."}, {"quantity": "net moment", "value": 10.33, "conditions": "at a low temperature, from the saturated magnetisation", "source": "quoted by Jensen and Mackintosh, 1991", "remark": "The calculation holds the 4f electrons of Dy in the core, and so leaves out their moments."}], "calculated": {"the local density approximation": [{"method": "LDA", "program": "our DFT code", "values": {"magnetic order": "none", "net spin moment": 0.0}, "volume_above_measured_percent": -10.0, "vCPU_hours": 0.064, "longest_run": "Our DFT code, LDA relaxation (2 atoms, 4,332 k-points, 6 steps): 13 s on 4 vCPUs (AMD EPYC)"}], "GGAs": [{"method": "AM05", "program": "VASP 6.6.1", "values": {"magnetic order": "none", "net spin moment": 0.0}, "volume_above_measured_percent": -3.6}, {"method": "BLYP", "program": "our DFT code", "values": {"magnetic order": "none", "net spin moment": 0.0}, "volume_above_measured_percent": 4.3, "vCPU_hours": 0.059, "longest_run": "Our DFT code, BLYP relaxation (2 atoms, 1,764 k-points, 7 steps): 10 s on 4 vCPUs (AMD EPYC)"}, {"method": "PBE", "program": "our DFT code", "values": {"magnetic order": "none", "net spin moment": 0.0}, "volume_above_measured_percent": 1.4, "vCPU_hours": 0.063, "longest_run": "Our DFT code, PBE single point (4 atoms, 576 k-points, spin-polarised, light settings): 13 s on 4 vCPUs (Intel Xeon)"}, {"method": "PBEsol", "program": "our DFT code", "values": {"magnetic order": "none", "net spin moment": 0.0}, "volume_above_measured_percent": -4.7, "vCPU_hours": 0.061, "longest_run": "Our DFT code, PBEsol single point (4 atoms, 576 k-points, spin-polarised, light settings): 11 s on 4 vCPUs (AMD EPYC)"}, {"method": "revPBE", "program": "our DFT code", "values": {"magnetic order": "none", "net spin moment": 0.0}, "volume_above_measured_percent": 4.7, "vCPU_hours": 0.073, "longest_run": "Our DFT code, revPBE single point (4 atoms, 576 k-points, spin-polarised, light settings): 13 s on 4 vCPUs (AMD EPYC)"}, {"method": "RPBE", "program": "our DFT code", "values": {"magnetic order": "none", "net spin moment": 0.0}, "volume_above_measured_percent": 6.0, "vCPU_hours": 0.071, "longest_run": "Our DFT code, RPBE single point (4 atoms, 576 k-points, spin-polarised, light settings): 15 s on 4 vCPUs (Intel Xeon)"}], "GGAs with dispersion forces": [{"method": "BEEF-vdW", "program": "VASP 6.6.1", "values": {"magnetic order": "none", "net spin moment": 0.0}, "volume_above_measured_percent": 0.8}, {"method": "optB86b-vdW", "program": "VASP 6.6.1", "values": {"magnetic order": "none", "net spin moment": 0.0}, "volume_above_measured_percent": -3.3}, {"method": "optB88-vdW", "program": "VASP 6.6.1", "values": {"magnetic order": "none", "net spin moment": 0.0}, "volume_above_measured_percent": -2.4}, {"method": "PBE+D3", "program": "our DFT code", "values": {"magnetic order": "none", "net spin moment": 0.0}, "volume_above_measured_percent": -3.9, "vCPU_hours": 0.079, "longest_run": "Our DFT code, PBE+D3 single point (4 atoms, 576 k-points, spin-polarised, light settings): 21 s on 4 vCPUs (AMD EPYC)"}, {"method": "rev-vdW-DF2", "program": "VASP 6.6.1", "values": {"magnetic order": "none", "net spin moment": 0.0}, "volume_above_measured_percent": -3.2}, {"method": "revPBE+D3", "program": "our DFT code", "values": {"magnetic order": "none", "net spin moment": 0.0}, "volume_above_measured_percent": -4.5, "vCPU_hours": 0.086, "longest_run": "Our DFT code, revPBE+D3 single point (4 atoms, 576 k-points, spin-polarised, light settings): 21 s on 4 vCPUs (AMD EPYC)"}, {"method": "rVV10", "program": "VASP 6.6.1", "values": {"magnetic order": "none", "net spin moment": 0.0}, "volume_above_measured_percent": 1.0}, {"method": "vdW-DF-cx", "program": "VASP 6.6.1", "values": {"magnetic order": "none", "net spin moment": 0.0}, "volume_above_measured_percent": -4.7}, {"method": "vdW-DF2", "program": "VASP 6.6.1", "values": {"magnetic order": "none", "net spin moment": 0.0}, "volume_above_measured_percent": 5.2}, {"method": "vdW-DF3-opt2", "program": "VASP 6.6.1", "values": {"magnetic order": "none", "net spin moment": 0.0}, "volume_above_measured_percent": -3.9}], "meta-GGAs": [{"method": "LAK", "program": "VASP 6.6.1", "qualified_as": {"magnetic order": "undecided"}, "values": {"magnetic order": "ferromagnetic", "net spin moment": 0.68}, "volume_above_measured_percent": 8.3}, {"method": "MS2", "program": "VASP 6.6.1", "values": {"magnetic order": "none", "net spin moment": 0.0}, "volume_above_measured_percent": -3.4}, {"method": "revTPSS", "program": "VASP 6.6.1", "values": {"magnetic order": "none", "net spin moment": 0.0}, "volume_above_measured_percent": -3.2}, {"method": "r²SCAN", "program": "our DFT code", "qualified_as": {"magnetic order": "undecided"}, "values": {"magnetic order": "ferromagnetic", "net spin moment": 0.59}, "volume_above_measured_percent": 2.4, "vCPU_hours": 4.6, "longest_run": "Our DFT code, r²SCAN single point (4 atoms, 576 k-points, spin-polarised, light settings): 3.9 min on 16 vCPUs (Intel Xeon)"}, {"method": "r²SCAN", "program": "VASP 6.6.1", "qualified_as": {"magnetic order": "undecided"}, "values": {"magnetic order": "ferromagnetic", "net spin moment": 0.6}, "volume_above_measured_percent": 2.8}, {"method": "r²SCAN+D3", "program": "our DFT code", "qualified_as": {"magnetic order": "undecided"}, "values": {"magnetic order": "ferromagnetic", "net spin moment": 0.59}, "volume_above_measured_percent": 0.1, "vCPU_hours": 1.1, "longest_run": "Our DFT code, r²SCAN+D3 relaxation (4 atoms, 2,166 k-points, spin-polarised, 5 steps): 54 s on 16 vCPUs (AMD EPYC)"}, {"method": "r²SCAN+D4", "program": "our DFT code", "qualified_as": {"magnetic order": "undecided"}, "values": {"magnetic order": "ferromagnetic", "net spin moment": 0.59}, "volume_above_measured_percent": 1.5, "vCPU_hours": 5.4, "longest_run": "Our DFT code, r²SCAN+D4 relaxation (4 atoms, 2,166 k-points, spin-polarised, 5 steps): 4.1 min on 16 vCPUs (Intel Xeon)"}, {"method": "r²SCAN+rVV10", "program": "our DFT code", "qualified_as": {"magnetic order": "undecided"}, "values": {"magnetic order": "ferromagnetic", "net spin moment": 0.59}, "volume_above_measured_percent": 0.4, "vCPU_hours": 5.0, "longest_run": "Our DFT code, r²SCAN+rVV10 relaxation (4 atoms, 2,166 k-points, spin-polarised, 4 steps): 2.2 min on 16 vCPUs (Intel Xeon)"}, {"method": "SCAN", "program": "VASP 6.6.1", "qualified_as": {"magnetic order": "undecided"}, "values": {"magnetic order": "ferromagnetic", "net spin moment": 0.2}, "volume_above_measured_percent": -1.6}], "hybrid functionals": [{"method": "B3LYP", "program": "our DFT code", "qualified_as": {"magnetic order": "undecided"}, "notes": ["In a magnetic alloy or element, B3LYP has several states of the d orbitals, and one of lower symmetry may lie below this one. In our tests in HSE06 one did in four of eight such metals, by 0.04 to 0.21 eV per atom. Opposed spins can themselves lower the symmetry and reach such a state, so the difference between the two orders may be off by as much."], "values": {"magnetic order": "ferromagnetic", "net spin moment": 0.6}, "volume_above_measured_percent": 5.7, "vCPU_hours": 36, "longest_run": "Our DFT code, B3LYP single point (4 atoms, 484 k-points, spin-polarised): 50 min on 16 vCPUs (Intel Xeon)"}, {"method": "HSE06", "program": "our DFT code", "qualified_as": {"magnetic order": "undecided"}, "notes": ["In a magnetic alloy or element, HSE06 has several states of the d orbitals, and one of lower symmetry may lie below this one. In our tests in HSE06 one did in four of eight such metals, by 0.04 to 0.21 eV per atom. Opposed spins can themselves lower the symmetry and reach such a state, so the difference between the two orders may be off by as much."], "values": {"magnetic order": "ferromagnetic", "net spin moment": 0.66}, "volume_above_measured_percent": 4.6, "vCPU_hours": 35, "longest_run": "Our DFT code, HSE06 relaxation (4 atoms, 484 k-points, spin-polarised, 4 steps): 43 min on 16 vCPUs (Intel Xeon)"}, {"method": "HSE06+D3", "program": "our DFT code", "qualified_as": {"magnetic order": "undecided"}, "notes": ["In a magnetic alloy or element, HSE06+D3 has several states of the d orbitals, and one of lower symmetry may lie below this one. In our tests in HSE06 one did in four of eight such metals, by 0.04 to 0.21 eV per atom. Opposed spins can themselves lower the symmetry and reach such a state, so the difference between the two orders may be off by as much."], "values": {"magnetic order": "ferromagnetic", "net spin moment": 0.64}, "volume_above_measured_percent": -3.3, "vCPU_hours": 31, "longest_run": "Our DFT code, HSE06+D3 single point (4 atoms, 484 k-points, spin-polarised): 27 min on 16 vCPUs (Intel Xeon)"}, {"method": "HSEsol", "program": "our DFT code", "qualified_as": {"magnetic order": "undecided"}, "notes": ["In a magnetic alloy or element, HSEsol has several states of the d orbitals, and one of lower symmetry may lie below this one. In our tests in HSE06 one did in four of eight such metals, by 0.04 to 0.21 eV per atom. Opposed spins can themselves lower the symmetry and reach such a state, so the difference between the two orders may be off by as much."], "values": {"magnetic order": "ferromagnetic", "net spin moment": 0.63}, "volume_above_measured_percent": 0.1, "vCPU_hours": 27, "longest_run": "Our DFT code, HSEsol relaxation (4 atoms, 484 k-points, spin-polarised, 4 steps): 36 min on 16 vCPUs (Intel Xeon)"}, {"method": "PBE0", "program": "our DFT code", "qualified_as": {"magnetic order": "undecided"}, "notes": ["In a magnetic alloy or element, PBE0 has several states of the d orbitals, and one of lower symmetry may lie below this one. In our tests in HSE06 one did in four of eight such metals, by 0.04 to 0.21 eV per atom. Opposed spins can themselves lower the symmetry and reach such a state, so the difference between the two orders may be off by as much."], "values": {"magnetic order": "ferromagnetic", "net spin moment": 0.69}, "volume_above_measured_percent": 5.1, "vCPU_hours": 34, "longest_run": "Our DFT code, PBE0 single point (4 atoms, 484 k-points, spin-polarised): 36 min on 16 vCPUs (Intel Xeon)"}, {"method": "r²SCANh", "program": "our DFT code", "qualified_as": {"magnetic order": "undecided"}, "notes": ["In a magnetic alloy or element, r²SCANh has several states of the d orbitals, and one of lower symmetry may lie below this one. In our tests in HSE06 one did in four of eight such metals, by 0.04 to 0.21 eV per atom. Opposed spins can themselves lower the symmetry and reach such a state, so the difference between the two orders may be off by as much."], "values": {"magnetic order": "ferromagnetic", "net spin moment": 0.67}, "volume_above_measured_percent": 3.6, "vCPU_hours": 28, "longest_run": "Our DFT code, r²SCANh relaxation (4 atoms, 484 k-points, spin-polarised, 4 steps): 34 min on 16 vCPUs (Intel Xeon)"}]}, "without_a_value": [{"methods": ["OFR2 in VASP"], "why": "Our set-up doesn't run it."}]}